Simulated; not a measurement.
{"formula": "HfC", "space_group": "Fm-3m", "property": "heat capacity and entropy", "units": {"heat capacity": "J/(K·mol of atoms)", "standard entropy": "J/(K·mol of atoms)"}, "notes": ["A measured heat capacity is at constant pressure, and so tends to lie above one at constant volume. It also includes any share of the spins and of the conduction electrons.", "A measured entropy includes any share of the spins and of the conduction electrons, and what expansion adds, which a value at a fixed volume leaves out.", "The starting structure is a calculated one from the Materials Project, with 2 atoms in the primitive cell.", "A method without structure_from relaxed the crystal itself. Its time sums all of its runs on this crystal, with any search of magnetic orders. A method with structure_from starts from that ground state, whose runs its time leaves out, and so does one with relaxed_again_from, which then relaxes the crystal by its own method. Runs on elements and free atoms, which many crystals share, are mostly left out too. Machines differ, so like runs' times can differ severalfold. K-points are counted before symmetry."], "measured": [{"quantity": "heat capacity", "value": 19.05, "conditions": "at 298 K", "source": "quoted by Ushakov et al., Materials, 2019"}, {"quantity": "standard entropy", "value": 20.05, "conditions": "at 298 K", "source": "quoted by Ushakov et al., Materials, 2019"}], "calculated": {"learned potentials": [{"method": "PET-MAD, quasi-harmonic to first order, at constant pressure, on a structure that the potential relaxed and DFT didn't, at 300 K", "program": "the learned potential PET-MAD", "relaxed_again_from": "r²SCAN", "calculation": "quasi-harmonic phonons in a learned potential", "values": {"heat capacity": 19.6}, "minus_measured": {"heat capacity": 0.6}, "vCPU_hours": 0.051, "longest_run": "The learned potential PET-MAD, relaxation, and quasi-harmonic phonons in supercells (2-atom unit cell): 36 s on 4 vCPUs (AMD EPYC)"}, {"method": "PET-OMAD, quasi-harmonic to first order, at constant pressure, on a structure that the potential relaxed and DFT didn't, at 300 K", "program": "the learned potential PET-OMAD", "relaxed_again_from": "r²SCAN", "calculation": "quasi-harmonic phonons in a learned potential", "values": {"heat capacity": 19.3}, "minus_measured": {"heat capacity": 0.2}, "vCPU_hours": 0.033, "longest_run": "The learned potential PET-OMAD, relaxation, and quasi-harmonic phonons in supercells (2-atom unit cell): 21 s on 4 vCPUs (AMD EPYC)"}, {"method": "PET-OMat, quasi-harmonic to first order, at constant pressure, on a structure that the potential relaxed and DFT didn't, at 300 K", "program": "the learned potential PET-OMat", "relaxed_again_from": "r²SCAN", "calculation": "quasi-harmonic phonons in a learned potential", "values": {"heat capacity": 19.4}, "minus_measured": {"heat capacity": 0.3}, "vCPU_hours": 0.041, "longest_run": "The learned potential PET-OMat, relaxation, and quasi-harmonic phonons in supercells (2-atom unit cell): 29 s on 4 vCPUs (AMD EPYC)"}], "GGAs": [{"method": "PBEsol, quasi-harmonic to first order, at constant pressure, with the electrons' part, if any, at 300 K, on the crystal relaxed again in that", "program": "The DFT code; the learned potential PET-OMAD; the learned potential PET-MAD; the learned potential PET-OMat", "relaxed_again_from": "r²SCAN", "calculation": "quasi-harmonic phonons", "notes": ["Learned potentials only chose its wavevectors and screened its stability."], "values": {"heat capacity": 19.1}, "minus_measured": {"heat capacity": 0.1}, "vCPU_hours": 0.41, "longest_run": "PBEsol single point (8 atoms, 300 k-points): 38 s on 4 vCPUs (Intel Xeon)"}], "meta-GGAs": [{"method": "r²SCAN, quasi-harmonic to first order, at constant pressure, with the electrons' part, if any, at 300 K", "program": "The DFT code; the learned potential PET-OMAD; the learned potential PET-MAD; the learned potential PET-OMat", "structure_from": "r²SCAN", "calculation": "quasi-harmonic phonons", "notes": ["Learned potentials only chose its wavevectors and screened its stability."], "values": {"heat capacity": 19.1}, "minus_measured": {"heat capacity": 0.1}, "vCPU_hours": 0.6, "longest_run": "r²SCAN single point (8 atoms, 294 k-points): 41 s on 4 vCPUs (AMD EPYC)"}]}}